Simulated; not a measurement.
{"formula": "ThSi", "space_group": "Pnma", "property": "cell", "units": {"volume": "Å³ per atom", "a": "Å", "b": "Å", "c": "Å"}, "notes": ["The measured volume is a single paper's, mostly at room temperature, and other papers' can differ from it by 1 or 2%.", "A calculated cell leaves out zero-point and thermal expansion, unless its method names them.", "The starting structure is a measured one from the Crystallography Open Database, with 8 atoms in the primitive cell.", "A method without structure_from relaxed the crystal itself. Its time sums all of its runs on this crystal, with any search of magnetic orders. A method with structure_from starts from that ground state, whose runs its time leaves out, and so does one with relaxed_again_from, which then relaxes the crystal by its own method. Runs on elements and free atoms, which many crystals share, are mostly left out too. Machines differ, so like runs' times can differ severalfold. K-points are counted before symmetry."], "caution": "Some of these results are doubtful; see the notes after them.", "measured": [{"quantity": "volume", "value": 24.08, "conditions": "at an unlisted temperature", "source": "Jacobson et al., Journal of the American Chemical Society 78, 4850, 1956; COD 4124657"}, {"quantity": "a", "value": 7.88, "conditions": "at an unlisted temperature", "source": "Jacobson et al., Journal of the American Chemical Society 78, 4850, 1956; COD 4124657"}, {"quantity": "b", "value": 4.15, "conditions": "at an unlisted temperature", "source": "Jacobson et al., Journal of the American Chemical Society 78, 4850, 1956; COD 4124657"}, {"quantity": "c", "value": 5.89, "conditions": "at an unlisted temperature", "source": "Jacobson et al., Journal of the American Chemical Society 78, 4850, 1956; COD 4124657"}], "calculated": {"learned potentials": [{"method": "MACE-MPA-0 (a learned potential that was trained on PBE), at its own relaxed structure and not DFT's", "program": "UPET 0.3.1; MACE 0.3.16; ASE 3.30", "calculation": "a look by learned potentials", "caution": "Some of these results are doubtful; see the notes after them.", "values": {"volume": 23.87}, "minus_measured": {"volume": -0.21}, "vCPU_hours": 0.43, "longest_run": "The learned potentials MACE-MPA-0, PET-MAD, PET-OMat and PET-OMATPES, relaxation in each (36 atoms): 53 s on 4 vCPUs (AMD EPYC)", "time_is_shared_with": ["PET-MAD", "PET-OMATPES", "PET-OMat"]}, {"method": "PET-MAD (a learned potential that was trained on r²SCAN), at its own relaxed structure and not DFT's", "program": "UPET 0.3.1; MACE 0.3.16; ASE 3.30", "calculation": "a look by learned potentials", "caution": "Some of these results are doubtful; see the notes after them.", "values": {"volume": 23.56}, "minus_measured": {"volume": -0.52}, "vCPU_hours": 0.43, "longest_run": "The learned potentials MACE-MPA-0, PET-MAD, PET-OMat and PET-OMATPES, relaxation in each (36 atoms): 53 s on 4 vCPUs (AMD EPYC)", "time_is_shared_with": ["PET-OMATPES", "PET-OMat", "MACE-MPA-0"]}, {"method": "PET-OMat (a learned potential that was trained on PBE), at its own relaxed structure and not DFT's", "program": "UPET 0.3.1; MACE 0.3.16; ASE 3.30", "calculation": "a look by learned potentials", "caution": "Some of these results are doubtful; see the notes after them.", "values": {"volume": 24.32}, "minus_measured": {"volume": 0.24}, "vCPU_hours": 0.43, "longest_run": "The learned potentials MACE-MPA-0, PET-MAD, PET-OMat and PET-OMATPES, relaxation in each (36 atoms): 53 s on 4 vCPUs (AMD EPYC)", "time_is_shared_with": ["PET-MAD", "PET-OMATPES", "MACE-MPA-0"]}, {"method": "PET-OMATPES (a learned potential that was trained on r²SCAN), at its own relaxed structure and not DFT's", "program": "UPET 0.3.1; MACE 0.3.16; ASE 3.30", "calculation": "a look by learned potentials", "caution": "Some of these results are doubtful; see the notes after them.", "values": {"volume": 24.43}, "minus_measured": {"volume": 0.35}, "vCPU_hours": 0.43, "longest_run": "The learned potentials MACE-MPA-0, PET-MAD, PET-OMat and PET-OMATPES, relaxation in each (36 atoms): 53 s on 4 vCPUs (AMD EPYC)", "time_is_shared_with": ["PET-MAD", "PET-OMat", "MACE-MPA-0"]}], "the local density approximation": [{"method": "LDA", "program": "our DFT code", "values": {"volume": 23.13, "a": 7.892, "b": 4.042, "c": 5.802}, "minus_measured": {"volume": -0.95, "a": 0.012, "b": -0.108, "c": -0.088}, "volume_above_measured_percent": -3.9, "vCPU_hours": 0.27, "longest_run": "Our DFT code, LDA single point (8 atoms, 200 k-points, spin-polarised, light settings): 20 s on 4 vCPUs (Intel Xeon)"}], "GGAs": [{"method": "AM05", "program": "VASP 6.6.1", "values": {"volume": 23.45, "a": 7.905, "b": 4.069, "c": 5.832}, "minus_measured": {"volume": -0.63, "a": 0.025, "b": -0.081, "c": -0.058}, "volume_above_measured_percent": -2.6}, {"method": "BLYP", "program": "our DFT code", "values": {"volume": 25.95, "a": 7.982, "b": 4.343, "c": 5.99}, "minus_measured": {"volume": 1.87, "a": 0.102, "b": 0.193, "c": 0.1}, "volume_above_measured_percent": 7.8, "vCPU_hours": 0.13, "longest_run": "Our DFT code, BLYP relaxation (8 atoms, 210 k-points, 7 steps): 20 s on 4 vCPUs (Intel Xeon)"}, {"method": "PBE", "program": "VASP 6.6.1", "values": {"volume": 24.28, "a": 7.967, "b": 4.136, "c": 5.897}, "minus_measured": {"volume": 0.2, "a": 0.087, "b": -0.014, "c": 0.007}, "volume_above_measured_percent": 0.9}, {"method": "PBE", "program": "our DFT code", "values": {"volume": 24.27, "a": 7.985, "b": 4.124, "c": 5.896}, "minus_measured": {"volume": 0.19, "a": 0.105, "b": -0.026, "c": 0.006}, "volume_above_measured_percent": 0.8, "vCPU_hours": 0.3, "longest_run": "Our DFT code, PBE single point (8 atoms, 180 k-points, spin-polarised, light settings): 22 s on 4 vCPUs (Intel Xeon)"}, {"method": "PBEsol", "program": "our DFT code", "values": {"volume": 23.52, "a": 7.902, "b": 4.077, "c": 5.84}, "minus_measured": {"volume": -0.56, "a": 0.022, "b": -0.073, "c": -0.05}, "volume_above_measured_percent": -2.3, "vCPU_hours": 0.29, "longest_run": "Our DFT code, PBEsol relaxation (8 atoms, 210 k-points, 5 steps): 16 s on 4 vCPUs (Intel Xeon)"}, {"method": "PBEsol", "program": "VASP 6.6.1", "values": {"volume": 23.57, "a": 7.908, "b": 4.085, "c": 5.838}, "minus_measured": {"volume": -0.51, "a": 0.028, "b": -0.065, "c": -0.052}, "volume_above_measured_percent": -2.1}, {"method": "revPBE", "program": "our DFT code", "values": {"volume": 24.56, "a": 8.007, "b": 4.145, "c": 5.919}, "minus_measured": {"volume": 0.48, "a": 0.127, "b": -0.005, "c": 0.029}, "volume_above_measured_percent": 2.0, "vCPU_hours": 0.32, "longest_run": "Our DFT code, revPBE single point with band energies (8 atoms, 240 k-points, bands at 212 k-points): 24 s on 4 vCPUs (Intel Xeon)"}, {"method": "RPBE", "program": "our DFT code", "values": {"volume": 24.67, "a": 8.015, "b": 4.153, "c": 5.928}, "minus_measured": {"volume": 0.59, "a": 0.135, "b": 0.003, "c": 0.038}, "volume_above_measured_percent": 2.4, "vCPU_hours": 0.29, "longest_run": "Our DFT code, RPBE single point (8 atoms, 168 k-points, spin-polarised, light settings): 23 s on 4 vCPUs (Intel Xeon)"}], "GGAs with dispersion forces": [{"method": "BEEF-vdW", "program": "VASP 6.6.1", "values": {"volume": 24.26, "a": 7.98, "b": 4.115, "c": 5.91}, "minus_measured": {"volume": 0.18, "a": 0.1, "b": -0.035, "c": 0.02}, "volume_above_measured_percent": 0.7}, {"method": "optB86b-vdW", "program": "VASP 6.6.1", "values": {"volume": 24.06, "a": 7.945, "b": 4.121, "c": 5.879}, "minus_measured": {"volume": -0.02, "a": 0.065, "b": -0.029, "c": -0.011}, "volume_above_measured_percent": -0.1}, {"method": "optB88-vdW", "program": "VASP 6.6.1", "values": {"volume": 24.54, "a": 7.959, "b": 4.174, "c": 5.91}, "minus_measured": {"volume": 0.46, "a": 0.079, "b": 0.024, "c": 0.02}, "volume_above_measured_percent": 1.9}, {"method": "rev-vdW-DF2", "program": "VASP 6.6.1", "values": {"volume": 24.09, "a": 7.947, "b": 4.124, "c": 5.882}, "minus_measured": {"volume": 0.01, "a": 0.067, "b": -0.026, "c": -0.008}, "volume_above_measured_percent": 0.1}, {"method": "rVV10", "program": "VASP 6.6.1", "values": {"volume": 24.86, "a": 8.008, "b": 4.173, "c": 5.952}, "minus_measured": {"volume": 0.78, "a": 0.128, "b": 0.023, "c": 0.062}, "volume_above_measured_percent": 3.3}, {"method": "vdW-DF-cx", "program": "VASP 6.6.1", "values": {"volume": 23.78, "a": 7.924, "b": 4.098, "c": 5.858}, "minus_measured": {"volume": -0.3, "a": 0.044, "b": -0.052, "c": -0.032}, "volume_above_measured_percent": -1.2}, {"method": "vdW-DF2", "program": "VASP 6.6.1", "values": {"volume": 26.62, "a": 7.996, "b": 4.404, "c": 6.047}, "minus_measured": {"volume": 2.54, "a": 0.116, "b": 0.254, "c": 0.157}, "volume_above_measured_percent": 10.6}, {"method": "vdW-DF3-opt2", "program": "VASP 6.6.1", "values": {"volume": 24.01, "a": 7.939, "b": 4.119, "c": 5.875}, "minus_measured": {"volume": -0.07, "a": 0.059, "b": -0.031, "c": -0.015}, "volume_above_measured_percent": -0.3}], "meta-GGAs": [{"method": "LAK", "program": "VASP 6.6.1", "values": {"volume": 25.0, "a": 8.037, "b": 4.16, "c": 5.982}, "minus_measured": {"volume": 0.92, "a": 0.157, "b": 0.01, "c": 0.092}, "volume_above_measured_percent": 3.8}, {"method": "MS2", "program": "VASP 6.6.1", "values": {"volume": 23.61, "a": 7.969, "b": 4.056, "c": 5.843}, "minus_measured": {"volume": -0.47, "a": 0.089, "b": -0.094, "c": -0.047}, "volume_above_measured_percent": -1.9}, {"method": "OFR2", "program": "VASP 6.6.1", "values": {"volume": 23.85, "a": 7.91, "b": 4.116, "c": 5.861}, "minus_measured": {"volume": -0.23, "a": 0.03, "b": -0.034, "c": -0.029}, "volume_above_measured_percent": -0.9}, {"method": "revTPSS", "program": "VASP 6.6.1", "values": {"volume": 23.74, "a": 7.936, "b": 4.085, "c": 5.858}, "minus_measured": {"volume": -0.34, "a": 0.056, "b": -0.065, "c": -0.032}, "volume_above_measured_percent": -1.4}, {"method": "r²SCAN", "program": "our DFT code", "values": {"volume": 24.39, "a": 7.99, "b": 4.127, "c": 5.917}, "minus_measured": {"volume": 0.31, "a": 0.11, "b": -0.023, "c": 0.027}, "volume_above_measured_percent": 1.3, "vCPU_hours": 0.39, "longest_run": "Our DFT code, r²SCAN single point (8 atoms, 180 k-points, spin-polarised, light settings): 28 s on 4 vCPUs (AMD EPYC)"}, {"method": "r²SCAN", "program": "VASP 6.6.1", "values": {"volume": 24.39, "a": 7.978, "b": 4.134, "c": 5.917}, "minus_measured": {"volume": 0.31, "a": 0.098, "b": -0.016, "c": 0.027}, "volume_above_measured_percent": 1.3}, {"method": "r²SCAN+D4", "program": "our DFT code", "values": {"volume": 24.15, "a": 7.971, "b": 4.109, "c": 5.899}, "minus_measured": {"volume": 0.07, "a": 0.091, "b": -0.041, "c": 0.009}, "volume_above_measured_percent": 0.3, "vCPU_hours": 0.37, "longest_run": "Our DFT code, r²SCAN+D4 single point (8 atoms, 180 k-points, spin-polarised, light settings): 27 s on 4 vCPUs (Intel Xeon)"}, {"method": "r²SCAN+rVV10", "program": "our DFT code", "values": {"volume": 24.17, "a": 7.974, "b": 4.109, "c": 5.9}, "minus_measured": {"volume": 0.09, "a": 0.094, "b": -0.041, "c": 0.01}, "volume_above_measured_percent": 0.4, "vCPU_hours": 0.45, "longest_run": "Our DFT code, r²SCAN+rVV10 single point (8 atoms, 180 k-points, spin-polarised, light settings): 31 s on 4 vCPUs (Intel Xeon)"}, {"method": "r²SCAN-L", "program": "VASP 6.6.1", "values": {"volume": 24.44, "a": 7.957, "b": 4.153, "c": 5.917}, "minus_measured": {"volume": 0.36, "a": 0.077, "b": 0.003, "c": 0.027}, "volume_above_measured_percent": 1.5}, {"method": "SCAN", "program": "VASP 6.6.1", "values": {"volume": 24.09, "a": 7.967, "b": 4.105, "c": 5.894}, "minus_measured": {"volume": 0.01, "a": 0.087, "b": -0.045, "c": 0.004}, "volume_above_measured_percent": 0.1}], "hybrid functionals": [{"method": "B3LYP", "program": "our DFT code", "values": {"volume": 25.46, "a": 7.924, "b": 4.296, "c": 5.984}, "minus_measured": {"volume": 1.38, "a": 0.044, "b": 0.146, "c": 0.094}, "volume_above_measured_percent": 5.8, "vCPU_hours": 3.2, "longest_run": "Our DFT code, B3LYP relaxation (8 atoms, 90 k-points, 10 steps): 11 min on 16 vCPUs (Intel Xeon)"}, {"method": "HSE06", "program": "our DFT code", "values": {"volume": 24.2, "a": 7.903, "b": 4.145, "c": 5.91}, "minus_measured": {"volume": 0.12, "a": 0.023, "b": -0.005, "c": 0.02}, "volume_above_measured_percent": 0.5, "vCPU_hours": 1.7, "longest_run": "Our DFT code, HSE06 relaxation (8 atoms, 90 k-points, 5 steps): 4.8 min on 16 vCPUs (Intel Xeon)"}, {"method": "HSE06", "program": "VASP 6.6.1", "values": {"volume": 24.15, "a": 7.861, "b": 4.152, "c": 5.92}, "minus_measured": {"volume": 0.07, "a": -0.019, "b": 0.002, "c": 0.03}, "volume_above_measured_percent": 0.3}, {"method": "HSE06+D3", "program": "our DFT code", "values": {"volume": 23.16, "a": 7.825, "b": 4.065, "c": 5.825}, "minus_measured": {"volume": -0.92, "a": -0.055, "b": -0.085, "c": -0.065}, "volume_above_measured_percent": -3.8, "vCPU_hours": 1.2, "longest_run": "Our DFT code, HSE06+D3 relaxation (8 atoms, 90 k-points, 5 steps): 2.7 min on 16 vCPUs (AMD EPYC)"}, {"method": "HSEsol", "program": "our DFT code", "values": {"volume": 23.78, "a": 7.872, "b": 4.114, "c": 5.874}, "minus_measured": {"volume": -0.3, "a": -0.008, "b": -0.036, "c": -0.016}, "volume_above_measured_percent": -1.2, "vCPU_hours": 1.9, "longest_run": "Our DFT code, HSEsol relaxation (8 atoms, 90 k-points, 6 steps): 5.7 min on 16 vCPUs (AMD EPYC)"}, {"method": "PBE0", "program": "our DFT code", "values": {"volume": 24.2, "a": 7.907, "b": 4.145, "c": 5.908}, "minus_measured": {"volume": 0.12, "a": 0.027, "b": -0.005, "c": 0.018}, "volume_above_measured_percent": 0.5, "vCPU_hours": 1.3, "longest_run": "Our DFT code, PBE0 relaxation (8 atoms, 90 k-points, 5 steps): 3.8 min on 16 vCPUs (AMD EPYC)"}, {"method": "r²SCAN0", "program": "our DFT code", "values": {"volume": 24.33, "a": 7.92, "b": 4.149, "c": 5.924}, "minus_measured": {"volume": 0.25, "a": 0.04, "b": -0.001, "c": 0.034}, "volume_above_measured_percent": 1.1, "vCPU_hours": 1.8, "longest_run": "Our DFT code, r²SCAN0 relaxation (8 atoms, 90 k-points, 5 steps): 5.5 min on 16 vCPUs (Intel Xeon)"}, {"method": "r²SCANh", "program": "our DFT code", "values": {"volume": 24.39, "a": 7.934, "b": 4.149, "c": 5.927}, "minus_measured": {"volume": 0.31, "a": 0.054, "b": -0.001, "c": 0.037}, "volume_above_measured_percent": 1.3, "vCPU_hours": 1.3, "longest_run": "Our DFT code, r²SCANh relaxation (8 atoms, 90 k-points, 5 steps): 3.8 min on 16 vCPUs (AMD EPYC)"}]}, "without_a_value": [{"methods": ["revPBE+D3 in our DFT code"]}, {"methods": ["r²SCAN+D3 in our DFT code"]}, {"methods": ["r²SCAN in ABINIT"], "why": "Our set-up doesn't run it."}, {"methods": ["PBE+D3 in our DFT code"]}], "notes_on_the_results": {"notes_on_several_methods": [{"methods": ["MACE-MPA-0 (a learned potential that was trained on PBE), at its own relaxed structure and not DFT's", "PET-MAD (a learned potential that was trained on r²SCAN), at its own relaxed structure and not DFT's", "PET-OMat (a learned potential that was trained on PBE), at its own relaxed structure and not DFT's", "PET-OMATPES (a learned potential that was trained on r²SCAN), at its own relaxed structure and not DFT's"], "note": "The two that learned r²SCAN differ by 4% in volume, so the structure above is doubtful, and the other's may be the nearer to r²SCAN's own."}]}}